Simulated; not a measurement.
{"formula": "Ti2CS", "space_group": "P6_3/mmc", "property": "cell", "units": {"volume": "Å³ per atom", "a": "Å", "c": "Å"}, "notes": ["The measured volume is a single paper's, mostly at room temperature, and other papers' can differ from it by 1 or 2%.", "A calculated cell leaves out zero-point and thermal expansion, unless its method names them.", "The starting structure is a measured one from the Crystallography Open Database, with 8 atoms in the primitive cell.", "A method without structure_from relaxed the crystal itself. Its time sums all of its runs on this crystal, with any search of magnetic orders. A method with structure_from starts from that ground state, whose runs its time leaves out, and so does one with relaxed_again_from, which then relaxes the crystal by its own method. Runs on elements and free atoms, which many crystals share, are mostly left out too. Machines differ, so like runs' times can differ severalfold. K-points are counted before symmetry."], "measured": [{"quantity": "volume", "value": 12.49, "conditions": "at an unlisted temperature", "source": "Wyckoff, Crystal Structures, volume 1, 1963; COD 9008971"}, {"quantity": "a", "value": 3.21, "conditions": "at an unlisted temperature", "source": "Wyckoff, Crystal Structures, volume 1, 1963; COD 9008971"}, {"quantity": "c", "value": 11.2, "conditions": "at an unlisted temperature", "source": "Wyckoff, Crystal Structures, volume 1, 1963; COD 9008971"}], "calculated": {"the local density approximation": [{"method": "LDA", "program": "our DFT code", "values": {"volume": 11.8, "a": 3.141, "c": 11.054}, "minus_measured": {"volume": -0.69, "a": -0.069, "c": -0.146}, "volume_above_measured_percent": -5.5, "vCPU_hours": 0.069, "longest_run": "Our DFT code, LDA relaxation (8 atoms, 576 k-points, 5 steps): 22 s on 4 vCPUs (Intel Xeon)"}], "GGAs": [{"method": "AM05", "program": "VASP 6.6.1", "values": {"volume": 12.05, "a": 3.16, "c": 11.143}, "minus_measured": {"volume": -0.44, "a": -0.05, "c": -0.057}, "volume_above_measured_percent": -3.6}, {"method": "BLYP", "program": "our DFT code", "values": {"volume": 13.07, "a": 3.256, "c": 11.391}, "minus_measured": {"volume": 0.58, "a": 0.046, "c": 0.191}, "volume_above_measured_percent": 4.6, "vCPU_hours": 0.066, "longest_run": "Our DFT code, BLYP relaxation (8 atoms, 576 k-points, 5 steps): 24 s on 4 vCPUs (Intel Xeon)"}, {"method": "PBE", "program": "our DFT code", "values": {"volume": 12.5, "a": 3.203, "c": 11.259}, "minus_measured": {"volume": 0.01, "a": -0.007, "c": 0.059}, "volume_above_measured_percent": 0.1, "vCPU_hours": 0.071, "longest_run": "Our DFT code, PBE relaxation (8 atoms, 576 k-points, 4 steps): 19 s on 4 vCPUs (Intel Xeon)"}, {"method": "PBEsol", "program": "our DFT code", "values": {"volume": 12.09, "a": 3.166, "c": 11.143}, "minus_measured": {"volume": -0.4, "a": -0.044, "c": -0.057}, "volume_above_measured_percent": -3.2, "vCPU_hours": 0.073, "longest_run": "Our DFT code, PBEsol relaxation (8 atoms, 576 k-points, 5 steps): 24 s on 4 vCPUs (Intel Xeon)"}, {"method": "revPBE", "program": "our DFT code", "values": {"volume": 12.7, "a": 3.22, "c": 11.317}, "minus_measured": {"volume": 0.21, "a": 0.01, "c": 0.117}, "volume_above_measured_percent": 1.7, "vCPU_hours": 0.072, "longest_run": "Our DFT code, revPBE relaxation (8 atoms, 576 k-points, 5 steps): 24 s on 4 vCPUs (Intel Xeon)"}, {"method": "RPBE", "program": "our DFT code", "values": {"volume": 12.78, "a": 3.227, "c": 11.338}, "minus_measured": {"volume": 0.29, "a": 0.017, "c": 0.138}, "volume_above_measured_percent": 2.3, "vCPU_hours": 0.068, "longest_run": "Our DFT code, RPBE relaxation (8 atoms, 576 k-points, 5 steps): 24 s on 4 vCPUs (Intel Xeon)"}, {"method": "PBEsol, at 300 K with vibrations, on the crystal relaxed again in that", "program": "Our DFT code; the learned potential PET-OMAD; the learned potential PET-MAD; the learned potential PET-OMat", "relaxed_again_from": "r²SCAN", "calculation": "quasi-harmonic phonons", "notes": ["Learned potentials only chose its wavevectors and screened its stability."], "values": {"volume": 12.21}, "details": {"volume": "and 12.09 without them"}, "minus_measured": {"volume": -0.28}, "vCPU_hours": 1.3, "longest_run": "Our DFT code, PBEsol single point (32 atoms, 84 k-points): 34 s on 16 vCPUs (Intel Xeon)"}], "GGAs with dispersion forces": [{"method": "BEEF-vdW", "program": "VASP 6.6.1", "values": {"volume": 12.54, "a": 3.208, "c": 11.258}, "minus_measured": {"volume": 0.05, "a": -0.002, "c": 0.058}, "volume_above_measured_percent": 0.4}, {"method": "optB86b-vdW", "program": "VASP 6.6.1", "values": {"volume": 12.33, "a": 3.187, "c": 11.212}, "minus_measured": {"volume": -0.16, "a": -0.023, "c": 0.012}, "volume_above_measured_percent": -1.3}, {"method": "optB88-vdW", "program": "VASP 6.6.1", "values": {"volume": 12.52, "a": 3.207, "c": 11.249}, "minus_measured": {"volume": 0.03, "a": -0.003, "c": 0.049}, "volume_above_measured_percent": 0.2}, {"method": "PBE+D3", "program": "our DFT code", "values": {"volume": 12.06, "a": 3.163, "c": 11.133}, "minus_measured": {"volume": -0.43, "a": -0.047, "c": -0.067}, "volume_above_measured_percent": -3.5, "vCPU_hours": 0.073, "longest_run": "Our DFT code, PBE+D3 relaxation (8 atoms, 576 k-points, 5 steps): 22 s on 4 vCPUs (Intel Xeon)"}, {"method": "rev-vdW-DF2", "program": "VASP 6.6.1", "values": {"volume": 12.34, "a": 3.188, "c": 11.214}, "minus_measured": {"volume": -0.15, "a": -0.022, "c": 0.014}, "volume_above_measured_percent": -1.2}, {"method": "revPBE+D3", "program": "our DFT code", "values": {"volume": 11.82, "a": 3.141, "c": 11.07}, "minus_measured": {"volume": -0.67, "a": -0.069, "c": -0.13}, "volume_above_measured_percent": -5.4, "vCPU_hours": 0.082, "longest_run": "Our DFT code, revPBE+D3 relaxation (8 atoms, 576 k-points, 7 steps): 32 s on 4 vCPUs (Intel Xeon)"}, {"method": "rVV10", "program": "VASP 6.6.1", "values": {"volume": 12.77, "a": 3.228, "c": 11.317}, "minus_measured": {"volume": 0.28, "a": 0.018, "c": 0.117}, "volume_above_measured_percent": 2.2}, {"method": "vdW-DF-cx", "program": "VASP 6.6.1", "values": {"volume": 12.2, "a": 3.175, "c": 11.179}, "minus_measured": {"volume": -0.29, "a": -0.035, "c": -0.021}, "volume_above_measured_percent": -2.3}, {"method": "vdW-DF2", "program": "VASP 6.6.1", "values": {"volume": 13.37, "a": 3.282, "c": 11.465}, "minus_measured": {"volume": 0.88, "a": 0.072, "c": 0.265}, "volume_above_measured_percent": 7.0}, {"method": "vdW-DF3-opt2", "program": "VASP 6.6.1", "values": {"volume": 12.29, "a": 3.184, "c": 11.201}, "minus_measured": {"volume": -0.2, "a": -0.026, "c": 0.001}, "volume_above_measured_percent": -1.6}], "meta-GGAs": [{"method": "LAK", "program": "VASP 6.6.1", "values": {"volume": 12.75, "a": 3.23, "c": 11.289}, "minus_measured": {"volume": 0.26, "a": 0.02, "c": 0.089}, "volume_above_measured_percent": 2.0}, {"method": "MS2", "program": "VASP 6.6.1", "values": {"volume": 12.38, "a": 3.194, "c": 11.212}, "minus_measured": {"volume": -0.11, "a": -0.016, "c": 0.012}, "volume_above_measured_percent": -0.9}, {"method": "OFR2", "program": "VASP 6.6.1", "values": {"volume": 12.31, "a": 3.188, "c": 11.192}, "minus_measured": {"volume": -0.18, "a": -0.022, "c": -0.008}, "volume_above_measured_percent": -1.4}, {"method": "revTPSS", "program": "VASP 6.6.1", "values": {"volume": 12.34, "a": 3.186, "c": 11.23}, "minus_measured": {"volume": -0.15, "a": -0.024, "c": 0.03}, "volume_above_measured_percent": -1.2}, {"method": "r²SCAN", "program": "our DFT code", "values": {"volume": 12.46, "a": 3.203, "c": 11.222}, "minus_measured": {"volume": -0.03, "a": -0.007, "c": 0.022}, "volume_above_measured_percent": -0.3, "vCPU_hours": 0.13, "longest_run": "Our DFT code, r²SCAN relaxation (8 atoms, 576 k-points, 5 steps): 39 s on 4 vCPUs (Intel Xeon)"}, {"method": "r²SCAN", "program": "VASP 6.6.1", "values": {"volume": 12.46, "a": 3.204, "c": 11.216}, "minus_measured": {"volume": -0.03, "a": -0.006, "c": 0.016}, "volume_above_measured_percent": -0.3}, {"method": "r²SCAN+D3", "program": "our DFT code", "values": {"volume": 12.26, "a": 3.185, "c": 11.165}, "minus_measured": {"volume": -0.23, "a": -0.025, "c": -0.035}, "volume_above_measured_percent": -1.9, "vCPU_hours": 0.14, "longest_run": "Our DFT code, r²SCAN+D3 relaxation (8 atoms, 576 k-points, 6 steps): 45 s on 4 vCPUs (Intel Xeon)"}, {"method": "r²SCAN+D4", "program": "our DFT code", "values": {"volume": 12.36, "a": 3.194, "c": 11.194}, "minus_measured": {"volume": -0.13, "a": -0.016, "c": -0.006}, "volume_above_measured_percent": -1.0, "vCPU_hours": 0.12, "longest_run": "Our DFT code, r²SCAN+D4 relaxation (8 atoms, 576 k-points, 6 steps): 44 s on 4 vCPUs (Intel Xeon)"}, {"method": "r²SCAN+rVV10", "program": "our DFT code", "values": {"volume": 12.38, "a": 3.195, "c": 11.199}, "minus_measured": {"volume": -0.11, "a": -0.015, "c": -0.001}, "volume_above_measured_percent": -0.9, "vCPU_hours": 0.22, "longest_run": "Our DFT code, r²SCAN+rVV10 single point (8 atoms, 484 k-points, spin-polarised, light settings): 30 s on 4 vCPUs (Intel Xeon)"}, {"method": "SCAN", "program": "VASP 6.6.1", "values": {"volume": 12.39, "a": 3.195, "c": 11.212}, "minus_measured": {"volume": -0.1, "a": -0.015, "c": 0.012}, "volume_above_measured_percent": -0.8}, {"method": "r²SCAN, at 300 K with vibrations", "program": "Our DFT code; the learned potential PET-OMAD; the learned potential PET-MAD; the learned potential PET-OMat", "structure_from": "r²SCAN", "calculation": "quasi-harmonic phonons", "notes": ["Learned potentials only chose its wavevectors and screened its stability."], "values": {"volume": 12.59}, "details": {"volume": "and 12.46 without them"}, "minus_measured": {"volume": 0.1}, "vCPU_hours": 3.0, "longest_run": "Our DFT code, r²SCAN single point (32 atoms, 84 k-points): 81 s on 16 vCPUs (Intel Xeon)"}], "hybrid functionals": [{"method": "B3LYP", "program": "our DFT code", "values": {"volume": 12.68, "a": 3.222, "c": 11.284}, "minus_measured": {"volume": 0.19, "a": 0.012, "c": 0.084}, "volume_above_measured_percent": 1.5, "vCPU_hours": 1.6, "longest_run": "Our DFT code, B3LYP single point (8 atoms, 192 k-points, spin-polarised): 81 s on 16 vCPUs (Intel Xeon)"}, {"method": "HSE06", "program": "our DFT code", "values": {"volume": 12.2, "a": 3.176, "c": 11.176}, "minus_measured": {"volume": -0.29, "a": -0.034, "c": -0.024}, "volume_above_measured_percent": -2.3, "vCPU_hours": 1.7, "longest_run": "Our DFT code, HSE06 relaxation (8 atoms, 192 k-points, 7 steps): 2.7 min on 16 vCPUs (Intel Xeon)"}, {"method": "HSE06+D3", "program": "our DFT code", "values": {"volume": 11.69, "a": 3.13, "c": 11.028}, "minus_measured": {"volume": -0.8, "a": -0.08, "c": -0.172}, "volume_above_measured_percent": -6.4, "vCPU_hours": 1.6, "longest_run": "Our DFT code, HSE06+D3 relaxation (8 atoms, 192 k-points, 6 steps): 2.5 min on 16 vCPUs (Intel Xeon)"}, {"method": "HSEsol", "program": "our DFT code", "values": {"volume": 11.94, "a": 3.153, "c": 11.096}, "minus_measured": {"volume": -0.55, "a": -0.057, "c": -0.104}, "volume_above_measured_percent": -4.4, "vCPU_hours": 1.2, "longest_run": "Our DFT code, HSEsol relaxation (8 atoms, 192 k-points, 6 steps): 91 s on 16 vCPUs (AMD EPYC)"}, {"method": "PBE0", "program": "our DFT code", "values": {"volume": 12.19, "a": 3.176, "c": 11.165}, "minus_measured": {"volume": -0.3, "a": -0.034, "c": -0.035}, "volume_above_measured_percent": -2.4, "vCPU_hours": 1.7, "longest_run": "Our DFT code, PBE0 relaxation (8 atoms, 192 k-points, 6 steps): 2.5 min on 16 vCPUs (Intel Xeon)"}, {"method": "r²SCAN0", "program": "our DFT code", "values": {"volume": 12.2, "a": 3.179, "c": 11.154}, "minus_measured": {"volume": -0.29, "a": -0.031, "c": -0.046}, "volume_above_measured_percent": -2.3, "vCPU_hours": 1.5, "longest_run": "Our DFT code, r²SCAN0 relaxation (8 atoms, 192 k-points, 5 steps): 2.1 min on 16 vCPUs (AMD EPYC)"}, {"method": "r²SCANh", "program": "our DFT code", "values": {"volume": 12.35, "a": 3.192, "c": 11.196}, "minus_measured": {"volume": -0.14, "a": -0.018, "c": -0.004}, "volume_above_measured_percent": -1.2, "vCPU_hours": 1.9, "longest_run": "Our DFT code, r²SCANh single point (8 atoms, 192 k-points, spin-polarised): 1.8 min on 16 vCPUs (AMD EPYC)"}]}, "without_a_value": [{"methods": ["AFQMC on the volume, on r²SCAN in our DFT code"], "why": "Our set-up doesn't run it: As it's set up here, AFQMC walks closed shells at one k-point, so it takes only an insulator without moments, and this crystal isn't one."}]}